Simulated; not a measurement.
{"formula": "Cs2CuNbSe4", "space_group": "Fddd", "property": "cell", "units": {"volume": "Å³ per atom", "a": "Å", "b": "Å", "c": "Å"}, "notes": ["The measured volume is a single paper's, mostly at room temperature, and other papers' can differ from it by 1 or 2%.", "A calculated cell leaves out zero-point and thermal expansion, unless its method names them.", "The starting structure is a measured one from the Crystallography Open Database, with 16 atoms in the primitive cell.", "A method without structure_from relaxed the crystal itself. Its time sums all of its runs on this crystal, with any search of magnetic orders. A method with structure_from starts from that ground state, whose runs its time leaves out, and so does one with relaxed_again_from, which then relaxes the crystal by its own method. Runs on elements and free atoms, which many crystals share, are mostly left out too. Machines differ, so like runs' times can differ severalfold. K-points are counted before symmetry."], "measured": [{"quantity": "volume", "value": 33.39, "conditions": "at 293 K", "source": "Rumpf et al., European Journal of Solid State and Inorganic Chemistry 34, 1187, 1997; COD 4030903"}, {"quantity": "a", "value": 5.804, "conditions": "at 293 K", "source": "Rumpf et al., European Journal of Solid State and Inorganic Chemistry 34, 1187, 1997; COD 4030903"}, {"quantity": "b", "value": 14.486, "conditions": "at 293 K", "source": "Rumpf et al., European Journal of Solid State and Inorganic Chemistry 34, 1187, 1997; COD 4030903"}, {"quantity": "c", "value": 25.418, "conditions": "at 293 K", "source": "Rumpf et al., European Journal of Solid State and Inorganic Chemistry 34, 1187, 1997; COD 4030903"}], "calculated": {"the local density approximation": [{"method": "LDA", "program": "our DFT code", "values": {"volume": 30.55, "a": 5.656, "b": 14.116, "c": 24.488}, "minus_measured": {"volume": -2.84, "a": -0.148, "b": -0.37, "c": -0.93}, "volume_above_measured_percent": -8.5, "vCPU_hours": 0.18, "longest_run": "Our DFT code, LDA single point with band energies (16 atoms, 20 k-points, bands at 47 k-points): 28 s on 4 vCPUs (AMD EPYC)"}], "GGAs": [{"method": "AM05", "program": "VASP 6.6.1", "values": {"volume": 34.35, "a": 5.739, "b": 14.816, "c": 25.854}, "minus_measured": {"volume": 0.96, "a": -0.065, "b": 0.33, "c": 0.436}, "volume_above_measured_percent": 2.9}, {"method": "BLYP", "program": "our DFT code", "values": {"volume": 39.1, "a": 5.944, "b": 15.505, "c": 27.151}, "minus_measured": {"volume": 5.71, "a": 0.14, "b": 1.019, "c": 1.733}, "volume_above_measured_percent": 17.1, "vCPU_hours": 0.2, "longest_run": "Our DFT code, BLYP relaxation (16 atoms, 20 k-points, 6 steps): 29 s on 4 vCPUs (AMD EPYC)"}, {"method": "PBE", "program": "VASP 6.6.1", "values": {"volume": 35.66, "a": 5.823, "b": 14.981, "c": 26.163}, "minus_measured": {"volume": 2.27, "a": 0.019, "b": 0.495, "c": 0.745}, "volume_above_measured_percent": 6.8}, {"method": "PBE", "program": "our DFT code", "values": {"volume": 35.65, "a": 5.82, "b": 14.981, "c": 26.163}, "minus_measured": {"volume": 2.26, "a": 0.016, "b": 0.495, "c": 0.745}, "volume_above_measured_percent": 6.7, "vCPU_hours": 0.28, "longest_run": "Our DFT code, PBE relaxation (16 atoms, 20 k-points, 6 steps): 27 s on 4 vCPUs (AMD EPYC)"}, {"method": "PBEsol", "program": "our DFT code", "values": {"volume": 32.51, "a": 5.719, "b": 14.459, "c": 25.162}, "minus_measured": {"volume": -0.88, "a": -0.085, "b": -0.027, "c": -0.256}, "volume_above_measured_percent": -2.6, "vCPU_hours": 0.14, "longest_run": "Our DFT code, PBEsol relaxation (16 atoms, 20 k-points, 6 steps): 21 s on 4 vCPUs (AMD EPYC)"}, {"method": "PBEsol", "program": "VASP 6.6.1", "values": {"volume": 32.55, "a": 5.724, "b": 14.453, "c": 25.179}, "minus_measured": {"volume": -0.84, "a": -0.08, "b": -0.033, "c": -0.239}, "volume_above_measured_percent": -2.5}, {"method": "revPBE", "program": "our DFT code", "values": {"volume": 38.58, "a": 5.885, "b": 15.449, "c": 27.159}, "minus_measured": {"volume": 5.19, "a": 0.081, "b": 0.963, "c": 1.741}, "volume_above_measured_percent": 15.5, "vCPU_hours": 0.2, "longest_run": "Our DFT code, revPBE relaxation (16 atoms, 20 k-points, 6 steps): 28 s on 4 vCPUs (AMD EPYC)"}, {"method": "RPBE", "program": "our DFT code", "values": {"volume": 39.34, "a": 5.908, "b": 15.569, "c": 27.375}, "minus_measured": {"volume": 5.95, "a": 0.104, "b": 1.083, "c": 1.957}, "volume_above_measured_percent": 17.8, "vCPU_hours": 0.2, "longest_run": "Our DFT code, RPBE relaxation (16 atoms, 20 k-points, 6 steps): 28 s on 4 vCPUs (AMD EPYC)"}], "GGAs with dispersion forces": [{"method": "BEEF-vdW", "program": "VASP 6.6.1", "values": {"volume": 36.56, "a": 5.88, "b": 15.079, "c": 26.385}, "minus_measured": {"volume": 3.17, "a": 0.076, "b": 0.593, "c": 0.967}, "volume_above_measured_percent": 9.5}, {"method": "optB86b-vdW", "program": "VASP 6.6.1", "values": {"volume": 32.79, "a": 5.786, "b": 14.404, "c": 25.184}, "minus_measured": {"volume": -0.6, "a": -0.018, "b": -0.082, "c": -0.234}, "volume_above_measured_percent": -1.8}, {"method": "optB88-vdW", "program": "VASP 6.6.1", "values": {"volume": 33.35, "a": 5.821, "b": 14.493, "c": 25.305}, "minus_measured": {"volume": -0.04, "a": 0.017, "b": 0.007, "c": -0.113}, "volume_above_measured_percent": -0.1}, {"method": "PBE+D3", "program": "our DFT code", "values": {"volume": 32.76, "a": 5.759, "b": 14.476, "c": 25.153}, "minus_measured": {"volume": -0.63, "a": -0.045, "b": -0.01, "c": -0.265}, "volume_above_measured_percent": -1.9, "vCPU_hours": 0.16, "longest_run": "Our DFT code, PBE+D3 relaxation (16 atoms, 20 k-points, 6 steps): 27 s on 4 vCPUs (AMD EPYC)"}, {"method": "rev-vdW-DF2", "program": "VASP 6.6.1", "values": {"volume": 32.97, "a": 5.79, "b": 14.446, "c": 25.225}, "minus_measured": {"volume": -0.42, "a": -0.014, "b": -0.04, "c": -0.193}, "volume_above_measured_percent": -1.3}, {"method": "revPBE+D3", "program": "our DFT code", "values": {"volume": 32.78, "a": 5.752, "b": 14.511, "c": 25.133}, "minus_measured": {"volume": -0.61, "a": -0.052, "b": 0.025, "c": -0.285}, "volume_above_measured_percent": -1.8, "vCPU_hours": 0.18, "longest_run": "Our DFT code, revPBE+D3 relaxation (16 atoms, 20 k-points, 6 steps): 27 s on 4 vCPUs (AMD EPYC)"}, {"method": "rVV10", "program": "VASP 6.6.1", "values": {"volume": 33.49, "a": 5.845, "b": 14.517, "c": 25.262}, "minus_measured": {"volume": 0.1, "a": 0.041, "b": 0.031, "c": -0.156}, "volume_above_measured_percent": 0.3}, {"method": "vdW-DF-cx", "program": "VASP 6.6.1", "values": {"volume": 32.49, "a": 5.761, "b": 14.359, "c": 25.139}, "minus_measured": {"volume": -0.9, "a": -0.043, "b": -0.127, "c": -0.279}, "volume_above_measured_percent": -2.7}, {"method": "vdW-DF2", "program": "VASP 6.6.1", "values": {"volume": 36.77, "a": 5.986, "b": 15.037, "c": 26.149}, "minus_measured": {"volume": 3.38, "a": 0.182, "b": 0.551, "c": 0.731}, "volume_above_measured_percent": 10.1}, {"method": "vdW-DF3-opt2", "program": "VASP 6.6.1", "values": {"volume": 32.62, "a": 5.779, "b": 14.386, "c": 25.109}, "minus_measured": {"volume": -0.77, "a": -0.025, "b": -0.1, "c": -0.309}, "volume_above_measured_percent": -2.3}], "meta-GGAs": [{"method": "LAK", "program": "VASP 6.6.1", "values": {"volume": 35.09, "a": 5.877, "b": 14.841, "c": 25.747}, "minus_measured": {"volume": 1.7, "a": 0.073, "b": 0.355, "c": 0.329}, "volume_above_measured_percent": 5.1}, {"method": "MS2", "program": "VASP 6.6.1", "values": {"volume": 34.19, "a": 5.738, "b": 14.782, "c": 25.799}, "minus_measured": {"volume": 0.8, "a": -0.066, "b": 0.296, "c": 0.381}, "volume_above_measured_percent": 2.4}, {"method": "revTPSS", "program": "VASP 6.6.1", "values": {"volume": 34.33, "a": 5.748, "b": 14.785, "c": 25.857}, "minus_measured": {"volume": 0.94, "a": -0.056, "b": 0.299, "c": 0.439}, "volume_above_measured_percent": 2.8}, {"method": "r²SCAN", "program": "our DFT code", "values": {"volume": 34.46, "a": 5.794, "b": 14.748, "c": 25.808}, "minus_measured": {"volume": 1.07, "a": -0.01, "b": 0.262, "c": 0.39}, "volume_above_measured_percent": 3.2, "vCPU_hours": 0.26, "longest_run": "Our DFT code, r²SCAN single point (16 atoms, 80 k-points): 25 s on 4 vCPUs (AMD EPYC)"}, {"method": "r²SCAN", "program": "VASP 6.6.1", "values": {"volume": 34.43, "a": 5.794, "b": 14.746, "c": 25.791}, "minus_measured": {"volume": 1.04, "a": -0.01, "b": 0.26, "c": 0.373}, "volume_above_measured_percent": 3.1}, {"method": "r²SCAN", "program": "ABINIT 10.8.3", "values": {"volume": 34.56, "a": 5.801, "b": 14.768, "c": 25.819}, "minus_measured": {"volume": 1.17, "a": -0.003, "b": 0.282, "c": 0.401}, "volume_above_measured_percent": 3.5}, {"method": "r²SCAN+D3", "program": "our DFT code", "values": {"volume": 33.13, "a": 5.777, "b": 14.504, "c": 25.303}, "minus_measured": {"volume": -0.26, "a": -0.027, "b": 0.018, "c": -0.115}, "volume_above_measured_percent": -0.8, "vCPU_hours": 0.22, "longest_run": "Our DFT code, r²SCAN+D3 relaxation (16 atoms, 20 k-points, 5 steps): 28 s on 4 vCPUs (AMD EPYC)"}, {"method": "r²SCAN+D4", "program": "our DFT code", "values": {"volume": 33.69, "a": 5.784, "b": 14.604, "c": 25.528}, "minus_measured": {"volume": 0.3, "a": -0.02, "b": 0.118, "c": 0.11}, "volume_above_measured_percent": 0.9, "vCPU_hours": 0.3, "longest_run": "Our DFT code, r²SCAN+D4 single point (16 atoms, 80 k-points): 25 s on 4 vCPUs (AMD EPYC)"}, {"method": "r²SCAN+rVV10", "program": "our DFT code", "values": {"volume": 32.93, "a": 5.773, "b": 14.454, "c": 25.259}, "minus_measured": {"volume": -0.46, "a": -0.031, "b": -0.032, "c": -0.159}, "volume_above_measured_percent": -1.4, "vCPU_hours": 0.41, "longest_run": "Our DFT code, r²SCAN+rVV10 relaxation (16 atoms, 20 k-points, 6 steps): 33 s on 16 vCPUs (Intel Xeon)"}, {"method": "r²SCAN-L", "program": "VASP 6.6.1", "values": {"volume": 34.72, "a": 5.811, "b": 14.79, "c": 25.856}, "minus_measured": {"volume": 1.33, "a": 0.007, "b": 0.304, "c": 0.438}, "volume_above_measured_percent": 4.0}, {"method": "SCAN", "program": "VASP 6.6.1", "values": {"volume": 34.0, "a": 5.761, "b": 14.706, "c": 25.681}, "minus_measured": {"volume": 0.61, "a": -0.043, "b": 0.22, "c": 0.263}, "volume_above_measured_percent": 1.8}], "hybrid functionals": [{"method": "B3LYP", "program": "our DFT code", "values": {"volume": 37.89, "a": 5.928, "b": 15.289, "c": 26.753}, "minus_measured": {"volume": 4.5, "a": 0.124, "b": 0.803, "c": 1.335}, "volume_above_measured_percent": 13.5, "vCPU_hours": 1.6, "longest_run": "Our DFT code, B3LYP relaxation (16 atoms, 15 k-points, 5 steps): 3.1 min on 16 vCPUs (Intel Xeon)"}, {"method": "HSE06", "program": "our DFT code", "values": {"volume": 35.15, "a": 5.825, "b": 14.881, "c": 25.955}, "minus_measured": {"volume": 1.76, "a": 0.021, "b": 0.395, "c": 0.537}, "volume_above_measured_percent": 5.3, "vCPU_hours": 1.0, "longest_run": "Our DFT code, HSE06 relaxation (16 atoms, 15 k-points, 4 steps): 2.2 min on 16 vCPUs (Intel Xeon)"}, {"method": "HSE06+D3", "program": "our DFT code", "values": {"volume": 31.37, "a": 5.747, "b": 14.174, "c": 24.649}, "minus_measured": {"volume": -2.02, "a": -0.057, "b": -0.312, "c": -0.769}, "volume_above_measured_percent": -6.0, "vCPU_hours": 1.2, "longest_run": "Our DFT code, HSE06+D3 relaxation (16 atoms, 15 k-points, 6 steps): 1.8 min on 16 vCPUs (Intel Xeon)"}, {"method": "HSEsol", "program": "our DFT code", "values": {"volume": 33.07, "a": 5.745, "b": 14.543, "c": 25.33}, "minus_measured": {"volume": -0.32, "a": -0.059, "b": 0.057, "c": -0.088}, "volume_above_measured_percent": -1.0, "vCPU_hours": 3.3, "longest_run": "Our DFT code, HSEsol relaxation (16 atoms, 15 k-points, 5 steps): 5.4 min on 16 vCPUs (AMD EPYC)"}, {"method": "PBE0", "program": "our DFT code", "values": {"volume": 35.05, "a": 5.82, "b": 14.878, "c": 25.905}, "minus_measured": {"volume": 1.66, "a": 0.016, "b": 0.392, "c": 0.487}, "volume_above_measured_percent": 5.0, "vCPU_hours": 1.0, "longest_run": "Our DFT code, PBE0 relaxation (16 atoms, 15 k-points, 4 steps): 81 s on 16 vCPUs (AMD EPYC)"}, {"method": "r²SCAN0", "program": "our DFT code", "values": {"volume": 34.43, "a": 5.813, "b": 14.73, "c": 25.729}, "minus_measured": {"volume": 1.04, "a": 0.009, "b": 0.244, "c": 0.311}, "volume_above_measured_percent": 3.1, "vCPU_hours": 1.0, "longest_run": "Our DFT code, r²SCAN0 relaxation (16 atoms, 15 k-points, 4 steps): 89 s on 16 vCPUs (AMD EPYC)"}, {"method": "r²SCANh", "program": "our DFT code", "values": {"volume": 34.44, "a": 5.8, "b": 14.749, "c": 25.77}, "minus_measured": {"volume": 1.05, "a": -0.004, "b": 0.263, "c": 0.352}, "volume_above_measured_percent": 3.2, "vCPU_hours": 0.73, "longest_run": "Our DFT code, r²SCANh relaxation (16 atoms, 15 k-points, 4 steps): 58 s on 16 vCPUs (AMD EPYC)"}]}, "without_a_value": [{"methods": ["OFR2 in VASP"], "why": "Our set-up doesn't run it."}]}